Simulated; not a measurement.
{"formula": "CuInTe2", "space_group": "I-42d", "property": "thermal conductivity of the lattice", "units": {"thermal conductivity of the lattice": "W/(m K)"}, "notes": ["Defects scatter too, so a real sample's value tends to lie below a perfect crystal's.", "The starting structure is a measured one from the Crystallography Open Database, with 8 atoms in the primitive cell.", "A method without structure_from relaxed the crystal itself. Its time sums all of its runs on this crystal, with any search of magnetic orders. A method with structure_from starts from that ground state, whose runs its time leaves out, and so does one with relaxed_again_from, which then relaxes the crystal by its own method. Runs on elements and free atoms, which many crystals share, are mostly left out too. Machines differ, so like runs' times can differ severalfold. K-points are counted before symmetry."], "measured": [{"quantity": "thermal conductivity of the lattice", "value": 5.64, "conditions": "at room temperature, by laser flash, on a polycrystal", "source": "Xie et al., Energy & Environmental Science, 2020"}], "calculated": {"other methods": [{"method": "Slack's formula on r²SCAN's elastic constants, at 300 K", "program": "dft", "structure_from": "r²SCAN", "calculation": "Christoffel's equation for sound", "qualified_as": {"thermal conductivity of the lattice": "a mean over directions"}, "notes": ["This is Slack's formula, with a Grüneisen parameter that is only guessed from Poisson's ratio. No scattering of phonons was calculated, and it is often over twofold off."], "values": {"thermal conductivity of the lattice": 2.21}, "minus_measured": {"thermal conductivity of the lattice": -3.43}, "vCPU_hours": 7.2, "longest_run": "r²SCAN relaxation in a fixed cell for the elastic constants (8 atoms, 11×11×11 k-mesh, 5 steps): 8.8 min on 16 vCPUs (Intel Xeon)"}]}}